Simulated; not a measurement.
{"formula": "EuAuSb", "space_group": "P6_3/mmc", "property": "magnetic order and moments", "units": {}, "notes": ["A real order can be non-collinear, or repeat over a longer distance than any of the few arrangements that are calculated.", "A calculated order is given here only by its sort, so an antiferromagnetic one may have another pattern than the measured one.", "The measured volume is a single paper's, mostly at room temperature, and other papers' can differ from it by 1 or 2%.", "The starting structure is a measured one from the Crystallography Open Database, with 6 atoms in the primitive cell.", "Each ground state has the lowest of a few collinear magnetic orders, which needn't be the real crystal's.", "A method without structure_from relaxed the crystal itself. Its time sums all of its runs on this crystal, with any search of magnetic orders. A method with structure_from starts from that ground state, whose runs its time leaves out, and so does one with relaxed_again_from, which then relaxes the crystal by its own method. Runs on elements and free atoms, which many crystals share, are mostly left out too. Machines differ, so like runs' times can differ severalfold. K-points are counted before symmetry."], "measured": [{"quantity": "magnetic order", "value": "antiferromagnetic", "conditions": "in an incommensurate helix of ferromagnetic layers, at 1.6 K, by neutron diffraction, on a single crystal", "source": "Sears et al., arXiv:2505.00081, 2025"}], "calculated": {"the local density approximation": [{"method": "LDA, among collinear orders", "program": "our DFT code", "values": {"magnetic order": "ferromagnetic"}, "volume_above_measured_percent": -8.6, "vCPU_hours": 0.72, "longest_run": "Our DFT code, LDA single point (12 atoms, 432 k-points, spin-polarised): 81 s on 4 vCPUs (AMD EPYC)"}], "GGAs": [{"method": "AM05, among collinear orders", "program": "VASP 6.6.1", "values": {"magnetic order": "ferromagnetic"}, "volume_above_measured_percent": -5.0}, {"method": "BLYP, among collinear orders", "program": "our DFT code", "qualified_as": {"magnetic order": "undecided"}, "values": {"magnetic order": "ferromagnetic"}, "volume_above_measured_percent": 10.7, "vCPU_hours": 0.41, "longest_run": "Our DFT code, BLYP single point (12 atoms, 300 k-points, spin-polarised): 52 s on 4 vCPUs (AMD EPYC)"}, {"method": "PBE, among collinear orders", "program": "our DFT code", "values": {"magnetic order": "ferromagnetic"}, "volume_above_measured_percent": 1.6, "vCPU_hours": 0.67, "longest_run": "Our DFT code, PBE single point (12 atoms, 324 k-points, spin-polarised): 51 s on 4 vCPUs (AMD EPYC)"}, {"method": "PBEsol, among collinear orders", "program": "our DFT code", "values": {"magnetic order": "ferromagnetic"}, "volume_above_measured_percent": -5.1, "vCPU_hours": 1.1, "longest_run": "Our DFT code, PBEsol single point (24 atoms, 216 k-points, spin-polarised): 65 s on 16 vCPUs (Intel Xeon)"}, {"method": "revPBE, among collinear orders", "program": "our DFT code", "values": {"magnetic order": "ferromagnetic"}, "volume_above_measured_percent": 5.2, "vCPU_hours": 0.66, "longest_run": "Our DFT code, revPBE single point (12 atoms, 324 k-points, spin-polarised): 61 s on 4 vCPUs (AMD EPYC)"}, {"method": "RPBE, among collinear orders", "program": "our DFT code", "values": {"magnetic order": "ferromagnetic"}, "volume_above_measured_percent": 6.6, "vCPU_hours": 0.58, "longest_run": "Our DFT code, RPBE single point (12 atoms, 324 k-points, spin-polarised): 49 s on 16 vCPUs (Intel Xeon)"}], "GGAs with dispersion forces": [{"method": "PBE+D3, among collinear orders", "program": "our DFT code", "values": {"magnetic order": "ferromagnetic"}, "volume_above_measured_percent": -4.7, "vCPU_hours": 0.75, "longest_run": "Our DFT code, PBE+D3 single point (12 atoms, 432 k-points, spin-polarised): 86 s on 4 vCPUs (AMD EPYC)"}, {"method": "revPBE+D3, among collinear orders", "program": "our DFT code", "values": {"magnetic order": "ferromagnetic"}, "volume_above_measured_percent": -7.0, "vCPU_hours": 0.8, "longest_run": "Our DFT code, revPBE+D3 single point (12 atoms, 160 k-points, spin-polarised, light settings): 35 s on 4 vCPUs (AMD EPYC)"}], "meta-GGAs": [{"method": "LAK, among collinear orders", "program": "VASP 6.6.1", "qualified_as": {"magnetic order": "undecided"}, "values": {"magnetic order": "ferromagnetic"}, "volume_above_measured_percent": 6.7}, {"method": "r²SCAN+D3, among collinear orders", "program": "our DFT code", "values": {"magnetic order": "ferromagnetic"}, "volume_above_measured_percent": -1.9, "vCPU_hours": 1.2, "longest_run": "Our DFT code, r²SCAN+D3 single point (12 atoms, 256 k-points, spin-polarised, light settings): 35 s on 16 vCPUs (Intel Xeon)"}, {"method": "r²SCAN+D4, among collinear orders", "program": "our DFT code", "values": {"magnetic order": "ferromagnetic"}, "volume_above_measured_percent": -0.8, "vCPU_hours": 0.65, "longest_run": "Our DFT code, r²SCAN+D4 single point with band energies (6 atoms, 648 k-points, bands at 27 k-points, spin-polarised): 29 s on 4 vCPUs (AMD EPYC)"}, {"method": "r²SCAN+rVV10, among collinear orders", "program": "our DFT code", "values": {"magnetic order": "ferromagnetic"}, "volume_above_measured_percent": -1.7, "vCPU_hours": 1.3, "longest_run": "Our DFT code, r²SCAN+rVV10 single point (12 atoms, 256 k-points, spin-polarised, light settings): 44 s on 16 vCPUs (Intel Xeon)"}, {"method": "r²SCAN, among collinear orders", "program": "our DFT code", "values": {"magnetic order": "ferromagnetic"}, "volume_above_measured_percent": 0.8, "vCPU_hours": 0.89, "longest_run": "Our DFT code, r²SCAN single point with band energies (6 atoms, 648 k-points, bands at 374 k-points, spin-polarised): 50 s on 16 vCPUs (Intel Xeon)"}], "hybrid functionals": [{"method": "B3LYP, among a few collinear orders from r²SCAN's search", "program": "our DFT code", "values": {"magnetic order": "antiferromagnetic"}, "volume_above_measured_percent": 10.1, "vCPU_hours": 12, "longest_run": "Our DFT code, B3LYP single point (12 atoms, 54 k-points, spin-polarised): 5.9 min on 32 vCPUs (AMD EPYC)"}, {"method": "HSE06+D3, among a few collinear orders from r²SCAN's search", "program": "our DFT code", "qualified_as": {"magnetic order": "undecided"}, "values": {"magnetic order": "ferromagnetic"}, "volume_above_measured_percent": -5.1, "vCPU_hours": 12, "longest_run": "Our DFT code, HSE06+D3 relaxation (12 atoms, 54 k-points, spin-polarised, 6 steps): 8.8 min on 32 vCPUs (AMD EPYC)"}, {"method": "HSE06, among a few collinear orders from r²SCAN's search", "program": "our DFT code", "qualified_as": {"magnetic order": "undecided"}, "values": {"magnetic order": "ferromagnetic"}, "volume_above_measured_percent": 3.3, "vCPU_hours": 11, "longest_run": "Our DFT code, HSE06 relaxation (12 atoms, 54 k-points, spin-polarised, 4 steps): 8.0 min on 32 vCPUs (AMD EPYC)"}, {"method": "HSEsol, among a few collinear orders from r²SCAN's search", "program": "our DFT code", "qualified_as": {"magnetic order": "undecided"}, "values": {"magnetic order": "ferromagnetic"}, "volume_above_measured_percent": -1.0, "vCPU_hours": 8.3, "longest_run": "Our DFT code, HSEsol relaxation (12 atoms, 54 k-points, spin-polarised, 4 steps): 6.5 min on 32 vCPUs (AMD EPYC)"}, {"method": "PBE0, among a few collinear orders from r²SCAN's search", "program": "our DFT code", "qualified_as": {"magnetic order": "undecided"}, "values": {"magnetic order": "ferromagnetic"}, "volume_above_measured_percent": 3.2, "vCPU_hours": 16, "longest_run": "Our DFT code, PBE0 relaxation (12 atoms, 54 k-points, spin-polarised, 4 steps): 13 min on 32 vCPUs (Intel Xeon)"}, {"method": "r²SCAN0, among a few collinear orders from r²SCAN's search", "program": "our DFT code", "qualified_as": {"magnetic order": "undecided"}, "values": {"magnetic order": "ferromagnetic"}, "volume_above_measured_percent": 2.5, "vCPU_hours": 15, "longest_run": "Our DFT code, r²SCAN0 relaxation (12 atoms, 54 k-points, spin-polarised, 4 steps): 13 min on 32 vCPUs (AMD EPYC)"}, {"method": "r²SCANh, among a few collinear orders from r²SCAN's search", "program": "our DFT code", "qualified_as": {"magnetic order": "undecided"}, "values": {"magnetic order": "ferromagnetic"}, "volume_above_measured_percent": 1.8, "vCPU_hours": 8.0, "longest_run": "Our DFT code, r²SCANh relaxation (12 atoms, 54 k-points, spin-polarised, 4 steps): 6.7 min on 32 vCPUs (AMD EPYC)"}]}, "without_a_value": [{"methods": ["BEEF-vdW in VASP", "vdW-DF2 in VASP", "rev-vdW-DF2 in VASP", "optB86b-vdW in VASP", "optB88-vdW in VASP", "vdW-DF-cx in VASP", "vdW-DF3-opt2 in VASP", "rVV10 in VASP", "r²SCAN in VASP"], "why": "It gave no result. The electrons did not reach self-consistency."}, {"methods": ["SCAN in VASP"], "why": "Our set-up doesn't run it."}, {"methods": ["revTPSS in VASP"], "why": "Our set-up doesn't run it."}, {"methods": ["MS2 in VASP"], "why": "Our set-up doesn't run it."}, {"methods": ["OFR2 in VASP"], "why": "Our set-up doesn't run it."}]}